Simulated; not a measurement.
{"formula": "YPO4", "space_group": "I4_1/amd", "property": "heat capacity and entropy", "units": {"heat capacity": "J/(K·mol of atoms)", "standard entropy": "J/(K·mol of atoms)"}, "notes": ["A measured heat capacity is at constant pressure, and so tends to lie above one at constant volume. It also includes any share of the spins and of the conduction electrons.", "A measured entropy includes any share of the spins and of the conduction electrons, and what expansion adds, which a value at a fixed volume leaves out.", "The starting structure is a measured one from the Crystallography Open Database, with 12 atoms in the primitive cell.", "A method without structure_from relaxed the crystal itself. Its time sums all of its runs on this crystal, with any search of magnetic orders. A method with structure_from starts from that ground state, whose runs its time leaves out, and so does one with relaxed_again_from, which then relaxes the crystal by its own method. Runs on elements and free atoms, which many crystals share, are mostly left out too. Machines differ, so like runs' times can differ severalfold. K-points are counted before symmetry."], "measured": [{"quantity": "heat capacity", "value": 16.54, "source": "quoted by Rustad, arXiv:1107.4261, 2011"}, {"quantity": "standard entropy", "value": 15.64, "conditions": "at 298.15 K", "source": "quoted by Rustad, arXiv:1107.4261, 2011"}], "calculated": {"learned potentials": [{"method": "PET-MAD", "program": "the learned potential PET-MAD", "relaxed_again_from": "r²SCAN", "calculation": "harmonic phonons in a learned potential", "qualified_as": {"heat capacity": "harmonic, at constant volume, on a structure that the potential relaxed and DFT didn't, at 298 K", "standard entropy": "harmonic, on a structure that the potential relaxed and DFT didn't, at 298 K"}, "values": {"heat capacity": 16.8, "standard entropy": 16.0}, "minus_measured": {"heat capacity": 0.3, "standard entropy": 0.4}, "vCPU_hours": 0.05, "longest_run": "phonopy, phonon spectrum and thermal properties from given force constants (12 atoms): 1 s on 4 vCPUs (AMD EPYC)"}, {"method": "PET-OMAD", "program": "the learned potential PET-OMAD", "relaxed_again_from": "r²SCAN", "calculation": "harmonic phonons in a learned potential", "qualified_as": {"heat capacity": "harmonic, at constant volume, on a structure that the potential relaxed and DFT didn't, at 298 K", "standard entropy": "harmonic, on a structure that the potential relaxed and DFT didn't, at 298 K"}, "values": {"heat capacity": 16.8, "standard entropy": 16.1}, "minus_measured": {"heat capacity": 0.3, "standard entropy": 0.5}, "vCPU_hours": 0.042, "longest_run": "phonopy, phonon spectrum and thermal properties from given force constants (12 atoms): 2 s on 4 vCPUs (AMD EPYC)"}, {"method": "PET-OMat", "program": "the learned potential PET-OMat", "relaxed_again_from": "r²SCAN", "calculation": "harmonic phonons in a learned potential", "qualified_as": {"heat capacity": "harmonic, at constant volume, on a structure that the potential relaxed and DFT didn't, at 298 K", "standard entropy": "harmonic, on a structure that the potential relaxed and DFT didn't, at 298 K"}, "values": {"heat capacity": 16.8, "standard entropy": 16.3}, "minus_measured": {"heat capacity": 0.3, "standard entropy": 0.7}, "vCPU_hours": 0.042, "longest_run": "phonopy, phonon spectrum and thermal properties from given force constants (12 atoms): 1 s on 4 vCPUs (AMD EPYC)"}], "GGAs": [{"method": "PBEsol", "program": "dft", "relaxed_again_from": "r²SCAN", "calculation": "harmonic phonons", "qualified_as": {"heat capacity": "harmonic, at constant volume, at 298 K, on the crystal relaxed again in that", "standard entropy": "harmonic, at 298 K, on the crystal relaxed again in that"}, "values": {"heat capacity": 16.7, "standard entropy": 15.9}, "minus_measured": {"heat capacity": 0.2, "standard entropy": 0.3}, "vCPU_hours": 0.58, "longest_run": "PBEsol single point (24 atoms, 32 k-points): 22 s on 4 vCPUs (Intel Xeon)"}], "meta-GGAs": [{"method": "r²SCAN", "program": "dft", "structure_from": "r²SCAN", "calculation": "harmonic phonons", "qualified_as": {"heat capacity": "harmonic, at constant volume, at 298 K", "standard entropy": "harmonic, at 298 K"}, "values": {"heat capacity": 16.4, "standard entropy": 15.5}, "minus_measured": {"heat capacity": -0.1, "standard entropy": -0.1}, "vCPU_hours": 0.72, "longest_run": "r²SCAN single point (24 atoms, 32 k-points): 41 s on 4 vCPUs (Intel Xeon)"}]}}